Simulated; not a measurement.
{"formula": "Nb3Br8", "space_group": "R-3m", "property": "cell", "units": {"volume": "Å³ per atom", "a": "Å", "c": "Å"}, "notes": ["The measured volume is a single paper's, mostly at room temperature, and other papers' can differ from it by 1 or 2%.", "A calculated cell leaves out zero-point and thermal expansion, unless its method names them.", "The starting structure is a measured one from the Crystallography Open Database, with 22 atoms in the primitive cell.", "Each ground state has the lowest of a few collinear magnetic orders, which needn't be the real crystal's.", "A method without structure_from relaxed the crystal itself. Its time sums all of its runs on this crystal, with any search of magnetic orders. A method with structure_from starts from that ground state, whose runs its time leaves out, and so does one with relaxed_again_from, which then relaxes the crystal by its own method. Runs on elements and free atoms, which many crystals share, are mostly left out too. Machines differ, so like runs' times can differ severalfold. K-points are counted before symmetry."], "caution": "Some of these results are doubtful; see the notes after them.", "measured": [{"quantity": "volume", "value": 25.64, "conditions": "at an unlisted temperature", "source": "Journal of the Less-Common Metals 11, 31, 1966; COD 1539108"}, {"quantity": "a", "value": 7.08, "conditions": "at an unlisted temperature", "source": "Journal of the Less-Common Metals 11, 31, 1966; COD 1539108"}, {"quantity": "c", "value": 38.975, "conditions": "at an unlisted temperature", "source": "Journal of the Less-Common Metals 11, 31, 1966; COD 1539108"}], "calculated": {"the local density approximation": [{"method": "LDA", "program": "our DFT code", "values": {"volume": 24.04, "a": 6.953, "c": 37.892}, "minus_measured": {"volume": -1.6, "a": -0.127, "c": -1.083}, "volume_above_measured_percent": -6.2, "magnetic_order": "none", "vCPU_hours": 0.62, "longest_run": "Our DFT code, LDA single point (22 atoms, 49 k-points, spin-polarised, light settings): 25 s on 4 vCPUs (AMD EPYC)"}], "GGAs": [{"method": "BLYP", "program": "our DFT code", "caution": "Some of these results are doubtful; see the notes after them.", "values": {"volume": 51.14}, "minus_measured": {"volume": 25.5}, "volume_above_measured_percent": 99.5, "magnetic_order": "antiferromagnetic, undecided", "vCPU_hours": 1.9, "longest_run": "Our DFT code, BLYP relaxation (22 atoms, 32 k-points, 28 steps): 2.4 min on 4 vCPUs (AMD EPYC)"}, {"method": "PBE", "program": "our DFT code", "values": {"volume": 29.36, "a": 7.161, "c": 43.622}, "minus_measured": {"volume": 3.72, "a": 0.081, "c": 4.647}, "volume_above_measured_percent": 14.5, "magnetic_order": "antiferromagnetic", "vCPU_hours": 1.6, "longest_run": "Our DFT code, PBE single point with band energies (22 atoms, 81 k-points, bands at 48 k-points, spin-polarised): 78 s on 16 vCPUs (Intel Xeon)"}, {"method": "PBEsol", "program": "our DFT code", "values": {"volume": 25.64, "a": 7.027, "c": 39.566}, "minus_measured": {"volume": 0.0, "a": -0.053, "c": 0.591}, "volume_above_measured_percent": 0.0, "magnetic_order": "none", "vCPU_hours": 0.59, "longest_run": "Our DFT code, PBEsol single point (22 atoms, 32 k-points, spin-polarised, light settings): 31 s on 4 vCPUs (AMD EPYC)"}, {"method": "revPBE", "program": "our DFT code", "caution": "Some of these results are doubtful; see the notes after them.", "values": {"volume": 36.53, "a": 7.239, "c": 53.132}, "minus_measured": {"volume": 10.89, "a": 0.159, "c": 14.157}, "volume_above_measured_percent": 42.5, "magnetic_order": "antiferromagnetic, undecided", "vCPU_hours": 1.4, "longest_run": "Our DFT code, revPBE single point with band energies (22 atoms, 50 k-points, bands at 42 k-points, spin-polarised): 52 s on 16 vCPUs (AMD EPYC)"}, {"method": "RPBE", "program": "our DFT code", "caution": "Some of these results are doubtful; see the notes after them.", "values": {"volume": 34.05, "a": 7.265, "c": 49.174}, "minus_measured": {"volume": 8.41, "a": 0.185, "c": 10.199}, "volume_above_measured_percent": 32.8, "magnetic_order": "antiferromagnetic, undecided", "vCPU_hours": 1.4, "longest_run": "Our DFT code, RPBE single point with band energies (22 atoms, 50 k-points, bands at 28 k-points, spin-polarised): 27 s on 16 vCPUs (AMD EPYC)"}], "GGAs with dispersion forces": [{"method": "BEEF-vdW", "program": "VASP 6.6.1", "values": {"volume": 28.27, "a": 7.209, "c": 41.463}, "minus_measured": {"volume": 2.63, "a": 0.129, "c": 2.488}, "volume_above_measured_percent": 10.3, "magnetic_order": "antiferromagnetic"}, {"method": "optB86b-vdW", "program": "VASP 6.6.1", "values": {"volume": 25.51, "a": 7.077, "c": 38.816}, "minus_measured": {"volume": -0.13, "a": -0.003, "c": -0.159}, "volume_above_measured_percent": -0.5, "magnetic_order": "none"}, {"method": "rev-vdW-DF2", "program": "VASP 6.6.1", "values": {"volume": 25.55, "a": 7.082, "c": 38.827}, "minus_measured": {"volume": -0.09, "a": 0.002, "c": -0.148}, "volume_above_measured_percent": -0.3, "magnetic_order": "none"}, {"method": "vdW-DF-cx", "program": "VASP 6.6.1", "values": {"volume": 25.2, "a": 7.042, "c": 38.733}, "minus_measured": {"volume": -0.44, "a": -0.038, "c": -0.242}, "volume_above_measured_percent": -1.7, "magnetic_order": "none"}, {"method": "vdW-DF2", "program": "VASP 6.6.1", "values": {"volume": 28.66, "a": 7.341, "c": 40.531}, "minus_measured": {"volume": 3.02, "a": 0.261, "c": 1.556}, "volume_above_measured_percent": 11.8, "magnetic_order": "antiferromagnetic"}, {"method": "vdW-DF3-opt2", "program": "VASP 6.6.1", "values": {"volume": 25.26, "a": 7.065, "c": 38.571}, "minus_measured": {"volume": -0.38, "a": -0.015, "c": -0.404}, "volume_above_measured_percent": -1.5, "magnetic_order": "none"}], "meta-GGAs": [{"method": "LAK", "program": "VASP 6.6.1", "values": {"volume": 27.49, "a": 7.225, "c": 40.129}, "minus_measured": {"volume": 1.85, "a": 0.145, "c": 1.154}, "volume_above_measured_percent": 7.2, "magnetic_order": "antiferromagnetic"}, {"method": "MS2", "program": "VASP 6.6.1", "values": {"volume": 27.38, "a": 7.105, "c": 41.339}, "minus_measured": {"volume": 1.74, "a": 0.025, "c": 2.364}, "volume_above_measured_percent": 6.8, "magnetic_order": "antiferromagnetic"}, {"method": "r²SCAN", "program": "our DFT code", "values": {"volume": 27.15, "a": 7.132, "c": 40.671}, "minus_measured": {"volume": 1.51, "a": 0.052, "c": 1.696}, "volume_above_measured_percent": 5.9, "magnetic_order": "antiferromagnetic", "vCPU_hours": 2.0, "longest_run": "Our DFT code, r²SCAN single point with band energies (22 atoms, 81 k-points, bands at 48 k-points, spin-polarised): 2.0 min on 16 vCPUs (Intel Xeon)"}, {"method": "r²SCAN+D3", "program": "our DFT code", "values": {"volume": 25.83, "a": 7.089, "c": 39.169}, "minus_measured": {"volume": 0.19, "a": 0.009, "c": 0.194}, "volume_above_measured_percent": 0.8, "magnetic_order": "antiferromagnetic", "vCPU_hours": 1.8, "longest_run": "Our DFT code, r²SCAN+D3 single point with band energies (22 atoms, 81 k-points, bands at 39 k-points, spin-polarised): 56 s on 16 vCPUs (AMD EPYC)"}, {"method": "r²SCAN+D4", "program": "our DFT code", "values": {"volume": 26.28, "a": 7.107, "c": 39.662}, "minus_measured": {"volume": 0.64, "a": 0.027, "c": 0.687}, "volume_above_measured_percent": 2.5, "magnetic_order": "antiferromagnetic", "vCPU_hours": 2.0, "longest_run": "Our DFT code, r²SCAN+D4 single point with band energies (22 atoms, 81 k-points, bands at 48 k-points, spin-polarised): 2.0 min on 16 vCPUs (Intel Xeon)"}, {"method": "r²SCAN+rVV10", "program": "our DFT code", "values": {"volume": 25.77, "a": 7.087, "c": 39.099}, "minus_measured": {"volume": 0.13, "a": 0.007, "c": 0.124}, "volume_above_measured_percent": 0.5, "magnetic_order": "antiferromagnetic", "vCPU_hours": 1.9, "longest_run": "Our DFT code, r²SCAN+rVV10 single point with band energies (22 atoms, 81 k-points, bands at 28 k-points, spin-polarised): 53 s on 16 vCPUs (AMD EPYC)"}, {"method": "SCAN", "program": "VASP 6.6.1", "values": {"volume": 26.82, "a": 7.123, "c": 40.286}, "minus_measured": {"volume": 1.18, "a": 0.043, "c": 1.311}, "volume_above_measured_percent": 4.6, "magnetic_order": "antiferromagnetic"}], "hybrid functionals": [{"method": "B3LYP", "program": "our DFT code", "caution": "Some of these results are doubtful; see the notes after them.", "values": {"volume": 44.13}, "minus_measured": {"volume": 18.49}, "volume_above_measured_percent": 72.1, "magnetic_order": "antiferromagnetic, undecided", "vCPU_hours": 15, "longest_run": "Our DFT code, B3LYP relaxation (22 atoms, 16 k-points, spin-polarised, 18 steps): 10 min on 16 vCPUs (AMD EPYC)"}, {"method": "HSE06", "program": "our DFT code", "values": {"volume": 28.92, "a": 7.101, "c": 43.709}, "minus_measured": {"volume": 3.28, "a": 0.021, "c": 4.734}, "volume_above_measured_percent": 12.8, "magnetic_order": "antiferromagnetic", "vCPU_hours": 7.4, "longest_run": "Our DFT code, HSE06 relaxation (22 atoms, 16 k-points, spin-polarised, 8 steps): 4.4 min on 16 vCPUs (AMD EPYC)"}, {"method": "HSE06+D3", "program": "our DFT code", "values": {"volume": 24.49, "a": 6.989, "c": 38.203}, "minus_measured": {"volume": -1.15, "a": -0.091, "c": -0.772}, "volume_above_measured_percent": -4.5, "magnetic_order": "antiferromagnetic", "vCPU_hours": 9.6, "longest_run": "Our DFT code, HSE06+D3 single point (22 atoms, 25 k-points, spin-polarised): 9.4 min on 16 vCPUs (AMD EPYC)"}, {"method": "HSEsol", "program": "our DFT code", "values": {"volume": 26.23, "a": 7.017, "c": 40.604}, "minus_measured": {"volume": 0.59, "a": -0.063, "c": 1.629}, "volume_above_measured_percent": 2.3, "magnetic_order": "antiferromagnetic", "vCPU_hours": 14, "longest_run": "Our DFT code, HSEsol relaxation (22 atoms, 16 k-points, spin-polarised, 6 steps): 16 min on 16 vCPUs (AMD EPYC)"}, {"method": "PBE0", "program": "our DFT code", "values": {"volume": 29.0, "a": 7.1, "c": 43.844}, "minus_measured": {"volume": 3.36, "a": 0.02, "c": 4.869}, "volume_above_measured_percent": 13.1, "magnetic_order": "antiferromagnetic", "vCPU_hours": 9.7, "longest_run": "Our DFT code, PBE0 single point (22 atoms, 16 k-points, spin-polarised): 6.5 min on 16 vCPUs (Intel Xeon)"}, {"method": "r²SCAN0", "program": "our DFT code", "values": {"volume": 26.97, "a": 7.091, "c": 40.882}, "minus_measured": {"volume": 1.33, "a": 0.011, "c": 1.907}, "volume_above_measured_percent": 5.2, "magnetic_order": "antiferromagnetic", "vCPU_hours": 7.7, "longest_run": "Our DFT code, r²SCAN0 single point, with its SCF unconverged (22 atoms, 16 k-points, spin-polarised): 3.1 min on 16 vCPUs (Intel Xeon)"}, {"method": "r²SCANh", "program": "our DFT code", "values": {"volume": 27.1, "a": 7.115, "c": 40.793}, "minus_measured": {"volume": 1.46, "a": 0.035, "c": 1.818}, "volume_above_measured_percent": 5.7, "magnetic_order": "antiferromagnetic", "vCPU_hours": 9.3, "longest_run": "Our DFT code, r²SCANh single point, with its SCF unconverged (22 atoms, 16 k-points, spin-polarised): 11 min on 16 vCPUs (Intel Xeon)"}]}, "without_a_value": [{"methods": ["r²SCAN-L in VASP"], "why": "It gave no result. The electrons settled in another state when the bands were calculated."}, {"methods": ["OFR2 in VASP"], "why": "It gave no result. The electrons did not reach self-consistency."}], "notes_on_the_results": {"notes_on_several_methods": [{"methods": ["AM05", "BLYP", "revPBE", "RPBE", "revTPSS", "B3LYP"], "note": "Its relaxation moved far from the starting structure, so its bonding may differ from the real crystal's."}, {"methods": ["AM05", "BLYP", "revPBE", "RPBE", "B3LYP"], "note": "Its layers, chains or molecules are all but unbound in this functional, so its volume probably depends on where the relaxation stopped."}]}}